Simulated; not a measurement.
{"formula": "NaCl", "space_group": "Fm-3m", "property": "heat capacity and entropy", "units": {"heat capacity": "J/(K·mol of atoms)", "standard entropy": "J/(K·mol of atoms)"}, "notes": ["A measured heat capacity is at constant pressure, and so tends to lie above one at constant volume. It also includes any share of the spins and of the conduction electrons.", "A measured entropy includes any share of the spins and of the conduction electrons, and what expansion adds, which a value at a fixed volume leaves out.", "The starting structure is a measured one from the Crystallography Open Database, with 2 atoms in the primitive cell.", "A method without structure_from relaxed the crystal itself. Its time sums all of its runs on this crystal, with any search of magnetic orders. A method with structure_from starts from that ground state, whose runs its time leaves out, and so does one with relaxed_again_from, which then relaxes the crystal by its own method. Runs on elements and free atoms, which many crystals share, are mostly left out too. Machines differ, so like runs' times can differ severalfold. K-points are counted before symmetry."], "measured": [{"quantity": "heat capacity", "value": 25.27, "conditions": "at 300 K", "source": "quoted by Nath et al., arXiv:1603.06924, 2016"}, {"quantity": "standard entropy", "value": 36.05, "conditions": "at 298 K", "source": "quoted by the CRC Handbook of Chemistry and Physics, 2000"}], "calculated": {"learned potentials": [{"method": "PET-MAD", "program": "the learned potential PET-MAD", "relaxed_again_from": "r²SCAN", "calculation": "harmonic phonons in a learned potential", "qualified_as": {"heat capacity": "harmonic, at constant volume, on a structure that the potential relaxed and DFT didn't, at 298 K", "standard entropy": "harmonic, on a structure that the potential relaxed and DFT didn't, at 298 K"}, "values": {"heat capacity": 23.8, "standard entropy": 35.3}, "minus_measured": {"heat capacity": -1.5, "standard entropy": -0.8}, "vCPU_hours": 0.026, "longest_run": "phonopy, phonon spectrum and thermal properties from given force constants (2 atoms): 2 s on 4 vCPUs (AMD EPYC)"}, {"method": "PET-MAD, quasi-harmonic to first order, at constant pressure, on a structure that the potential relaxed and DFT didn't, at 300 K", "program": "the learned potential PET-MAD", "relaxed_again_from": "r²SCAN", "calculation": "quasi-harmonic phonons in a learned potential", "values": {"heat capacity": 25.4}, "minus_measured": {"heat capacity": 0.1}, "vCPU_hours": 0.051, "longest_run": "The learned potential PET-MAD, relaxation, and quasi-harmonic phonons in supercells (2-atom unit cell): 34 s on 4 vCPUs (AMD EPYC)"}, {"method": "PET-OMAD", "program": "the learned potential PET-OMAD", "relaxed_again_from": "r²SCAN", "calculation": "harmonic phonons in a learned potential", "qualified_as": {"heat capacity": "harmonic, at constant volume, on a structure that the potential relaxed and DFT didn't, at 298 K", "standard entropy": "harmonic, on a structure that the potential relaxed and DFT didn't, at 298 K"}, "values": {"heat capacity": 23.9, "standard entropy": 36.3}, "minus_measured": {"heat capacity": -1.4, "standard entropy": 0.2}, "vCPU_hours": 0.02, "longest_run": "phonopy, phonon spectrum and thermal properties from given force constants (2 atoms): 2 s on 4 vCPUs (AMD EPYC)"}, {"method": "PET-OMAD, quasi-harmonic to first order, at constant pressure, on a structure that the potential relaxed and DFT didn't, at 300 K", "program": "the learned potential PET-OMAD", "relaxed_again_from": "r²SCAN", "calculation": "quasi-harmonic phonons in a learned potential", "values": {"heat capacity": 25.4}, "minus_measured": {"heat capacity": 0.1}, "vCPU_hours": 0.051, "longest_run": "The learned potential PET-OMAD, relaxation, and quasi-harmonic phonons in supercells (2-atom unit cell): 37 s on 4 vCPUs (AMD EPYC)"}, {"method": "PET-OMat", "program": "the learned potential PET-OMat", "relaxed_again_from": "r²SCAN", "calculation": "harmonic phonons in a learned potential", "qualified_as": {"heat capacity": "harmonic, at constant volume, on a structure that the potential relaxed and DFT didn't, at 298 K", "standard entropy": "harmonic, on a structure that the potential relaxed and DFT didn't, at 298 K"}, "values": {"heat capacity": 24.0, "standard entropy": 37.2}, "minus_measured": {"heat capacity": -1.3, "standard entropy": 1.2}, "vCPU_hours": 0.019, "longest_run": "phonopy, phonon spectrum and thermal properties from given force constants (2 atoms): 2 s on 4 vCPUs (AMD EPYC)"}, {"method": "PET-OMat, quasi-harmonic to first order, at constant pressure, on a structure that the potential relaxed and DFT didn't, at 300 K", "program": "the learned potential PET-OMat", "relaxed_again_from": "r²SCAN", "calculation": "quasi-harmonic phonons in a learned potential", "values": {"heat capacity": 25.9}, "minus_measured": {"heat capacity": 0.6}, "vCPU_hours": 0.032, "longest_run": "The learned potential PET-OMat, relaxation, and quasi-harmonic phonons in supercells (2-atom unit cell): 19 s on 4 vCPUs (AMD EPYC)"}], "GGAs": [{"method": "PBEsol, quasi-harmonic to first order, at constant pressure, with the electrons' part, if any, at 300 K, on the crystal relaxed again in that", "program": "The DFT code; the learned potential PET-OMAD; the learned potential PET-MAD; the learned potential PET-OMat", "relaxed_again_from": "r²SCAN", "calculation": "quasi-harmonic phonons", "notes": ["Learned potentials only chose its wavevectors and screened its stability."], "values": {"heat capacity": 25.4}, "minus_measured": {"heat capacity": 0.1}, "vCPU_hours": 0.16, "longest_run": "PBEsol single point (8 atoms, 48 k-points): 10 s on 4 vCPUs (Intel Xeon)"}], "meta-GGAs": [{"method": "r²SCAN, quasi-harmonic to first order, at constant pressure, with the electrons' part, if any, at 300 K", "program": "The DFT code; the learned potential PET-OMAD; the learned potential PET-MAD; the learned potential PET-OMat", "structure_from": "r²SCAN", "calculation": "quasi-harmonic phonons", "notes": ["Learned potentials only chose its wavevectors and screened its stability."], "values": {"heat capacity": 25.2}, "minus_measured": {"heat capacity": -0.1}, "vCPU_hours": 0.28, "longest_run": "r²SCAN single point (8 atoms, 4×4×4 k-mesh): 36 s on 4 vCPUs (Intel Xeon)"}]}}